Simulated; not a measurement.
{"formula": "EuSe", "space_group": "Fm-3m", "property": "magnetic order and moments", "units": {}, "notes": ["A real order can be non-collinear, or repeat over a longer distance than any of the few arrangements that are calculated.", "A calculated order is given here only by its sort, so an antiferromagnetic one may have another pattern than the measured one.", "The measured volume is a single paper's, mostly at room temperature, and other papers' can differ from it by 1 or 2%.", "The starting structure is a measured one from the Crystallography Open Database, with 2 atoms in the primitive cell.", "Each ground state has the lowest of a few collinear magnetic orders, which needn't be the real crystal's.", "A method without structure_from relaxed the crystal itself. Its time sums all of its runs on this crystal, with any search of magnetic orders. A method with structure_from starts from that ground state, whose runs its time leaves out, and so does one with relaxed_again_from, which then relaxes the crystal by its own method. Runs on elements and free atoms, which many crystals share, are mostly left out too. Machines differ, so like runs' times can differ severalfold. K-points are counted before symmetry."], "notes_on_several_methods": [{"methods": ["LDA, among collinear orders", "AM05, among collinear orders", "BLYP, among collinear orders", "PBE, among collinear orders", "PBEsol, among collinear orders", "revPBE, among collinear orders", "RPBE, among collinear orders", "BEEF-vdW, among collinear orders", "optB86b-vdW, among collinear orders", "optB88-vdW, among collinear orders", "PBE+D3, among collinear orders", "rev-vdW-DF2, among collinear orders", "revPBE+D3, among collinear orders", "rVV10, among collinear orders", "vdW-DF-cx, among collinear orders", "vdW-DF2, among collinear orders", "vdW-DF3-opt2, among collinear orders", "LAK, among collinear orders", "r²SCAN+D3, among collinear orders", "r²SCAN+D4, among collinear orders", "r²SCAN+rVV10, among collinear orders", "r²SCAN, among collinear orders"], "note": "The ground state's runs didn't search the filling of the open d or f shell, so a state of lower energy, perhaps with a gap, may have been missed."}], "measured": [{"quantity": "magnetic order", "value": "antiferromagnetic", "conditions": "in a ↑↓↑↓ stacking of ferromagnetic (111) planes, at low temperature", "source": "quoted by Terry et al., AIP Advances, 2016"}], "calculated": {"the local density approximation": [{"method": "LDA, among collinear orders", "program": "our DFT code", "values": {"magnetic order": "ferromagnetic"}, "volume_above_measured_percent": -13.7, "vCPU_hours": 0.53, "longest_run": "Our DFT code, LDA relaxation (8 atoms, 1,024 k-points, spin-polarised, 4 steps): 50 s on 16 vCPUs (AMD EPYC)"}], "GGAs": [{"method": "AM05, among collinear orders", "program": "VASP 6.6.1", "values": {"magnetic order": "ferromagnetic"}, "volume_above_measured_percent": -9.6}, {"method": "BLYP, among collinear orders", "program": "our DFT code", "values": {"magnetic order": "ferromagnetic"}, "volume_above_measured_percent": 3.2, "vCPU_hours": 0.41, "longest_run": "Our DFT code, BLYP relaxation (2 atoms, 16×16×16 k-mesh, spin-polarised, 2 steps): 29 s on 4 vCPUs (Intel Xeon)"}, {"method": "PBE, among collinear orders", "program": "VASP 6.6.1", "values": {"magnetic order": "ferromagnetic"}, "volume_above_measured_percent": -4.5}, {"method": "PBE, among collinear orders", "program": "our DFT code", "values": {"magnetic order": "ferromagnetic"}, "volume_above_measured_percent": -3.9, "vCPU_hours": 0.47, "longest_run": "Our DFT code, PBE relaxation (4 atoms, 2,048 k-points, spin-polarised, 4 steps): 42 s on 16 vCPUs (Intel Xeon)"}, {"method": "PBEsol, among collinear orders", "program": "our DFT code", "values": {"magnetic order": "ferromagnetic"}, "volume_above_measured_percent": -10.2, "vCPU_hours": 0.35, "longest_run": "Our DFT code, PBEsol single point (8 atoms, 256 k-points, spin-polarised, light settings): 38 s on 4 vCPUs (Intel Xeon)"}, {"method": "PBEsol, among collinear orders", "program": "VASP 6.6.1", "values": {"magnetic order": "ferromagnetic"}, "volume_above_measured_percent": -10.6}, {"method": "revPBE, among collinear orders", "program": "our DFT code", "values": {"magnetic order": "ferromagnetic"}, "volume_above_measured_percent": -0.3, "vCPU_hours": 0.37, "longest_run": "Our DFT code, revPBE single point (8 atoms, 256 k-points, spin-polarised, light settings): 29 s on 4 vCPUs (Intel Xeon)"}, {"method": "RPBE, among collinear orders", "program": "our DFT code", "values": {"magnetic order": "ferromagnetic"}, "volume_above_measured_percent": 1.2, "vCPU_hours": 0.62, "longest_run": "Our DFT code, RPBE relaxation (2 atoms, 12×12×12 k-mesh, spin-polarised, 5 steps): 54 s on 4 vCPUs (Intel Xeon)"}], "GGAs with dispersion forces": [{"method": "BEEF-vdW, among collinear orders", "program": "VASP 6.6.1", "values": {"magnetic order": "ferromagnetic"}, "volume_above_measured_percent": 1.3}, {"method": "optB86b-vdW, among collinear orders", "program": "VASP 6.6.1", "values": {"magnetic order": "ferromagnetic"}, "volume_above_measured_percent": -7.2}, {"method": "optB88-vdW, among collinear orders", "program": "VASP 6.6.1", "values": {"magnetic order": "ferromagnetic"}, "volume_above_measured_percent": -5.1}, {"method": "PBE+D3, among collinear orders", "program": "our DFT code", "values": {"magnetic order": "ferromagnetic"}, "volume_above_measured_percent": -8.5, "vCPU_hours": 0.76, "longest_run": "Our DFT code, PBE+D3 relaxation (4 atoms, 2,048 k-points, spin-polarised, 4 steps): 1.7 min on 16 vCPUs (Intel Xeon)"}, {"method": "rev-vdW-DF2, among collinear orders", "program": "VASP 6.6.1", "values": {"magnetic order": "ferromagnetic"}, "volume_above_measured_percent": -6.9}, {"method": "revPBE+D3, among collinear orders", "program": "our DFT code", "values": {"magnetic order": "ferromagnetic"}, "volume_above_measured_percent": -9.3, "vCPU_hours": 0.39, "longest_run": "Our DFT code, revPBE+D3 relaxation (2 atoms, 12×12×12 k-mesh, spin-polarised, 4 steps): 46 s on 4 vCPUs (Intel Xeon)"}, {"method": "rVV10, among collinear orders", "program": "VASP 6.6.1", "values": {"magnetic order": "ferromagnetic"}, "volume_above_measured_percent": -3.8}, {"method": "vdW-DF-cx, among collinear orders", "program": "VASP 6.6.1", "values": {"magnetic order": "ferromagnetic"}, "volume_above_measured_percent": -8.9}, {"method": "vdW-DF2, among collinear orders", "program": "VASP 6.6.1", "values": {"magnetic order": "ferromagnetic"}, "volume_above_measured_percent": 5.0}, {"method": "vdW-DF3-opt2, among collinear orders", "program": "VASP 6.6.1", "values": {"magnetic order": "ferromagnetic"}, "volume_above_measured_percent": -7.6}], "meta-GGAs": [{"method": "LAK, among collinear orders", "program": "VASP 6.6.1", "values": {"magnetic order": "ferromagnetic"}, "volume_above_measured_percent": 1.2}, {"method": "r²SCAN+D3, among collinear orders", "program": "our DFT code", "values": {"magnetic order": "ferromagnetic"}, "volume_above_measured_percent": -5.3, "vCPU_hours": 1.1, "longest_run": "Our DFT code, r²SCAN+D3 relaxation (4 atoms, 2,048 k-points, spin-polarised, 4 steps): 2.1 min on 16 vCPUs (Intel Xeon)"}, {"method": "r²SCAN+D4, among collinear orders", "program": "our DFT code", "values": {"magnetic order": "ferromagnetic"}, "volume_above_measured_percent": -4.4, "vCPU_hours": 0.56, "longest_run": "Our DFT code, r²SCAN+D4 single point (8 atoms, 256 k-points, spin-polarised, light settings): 47 s on 4 vCPUs (Intel Xeon)"}, {"method": "r²SCAN+rVV10, among collinear orders", "program": "our DFT code", "values": {"magnetic order": "ferromagnetic"}, "volume_above_measured_percent": -5.4, "vCPU_hours": 0.95, "longest_run": "Our DFT code, r²SCAN+rVV10 single point (8 atoms, 1,024 k-points, spin-polarised): 96 s on 16 vCPUs (Intel Xeon)"}, {"method": "r²SCAN, among collinear orders", "program": "our DFT code", "values": {"magnetic order": "ferromagnetic"}, "volume_above_measured_percent": -3.3, "vCPU_hours": 0.67, "longest_run": "Our DFT code, r²SCAN single point (8 atoms, 256 k-points, spin-polarised, light settings): 50 s on 4 vCPUs (Intel Xeon)"}, {"method": "r²SCAN, among collinear orders", "program": "VASP 6.6.1", "values": {"magnetic order": "ferromagnetic"}, "volume_above_measured_percent": -3.9}, {"method": "r²SCAN, among collinear orders", "program": "ABINIT 10.8.3", "values": {"magnetic order": "ferromagnetic"}, "volume_above_measured_percent": -4.7}], "hybrid functionals": [{"method": "B3LYP, among a few collinear orders from r²SCAN's search", "program": "our DFT code", "values": {"magnetic order": "ferromagnetic"}, "volume_above_measured_percent": 5.3, "vCPU_hours": 10, "longest_run": "Our DFT code, B3LYP relaxation (4 atoms, 500 k-points, spin-polarised, 5 steps): 12 min on 16 vCPUs (Intel Xeon)"}, {"method": "HSE06+D3, among a few collinear orders from r²SCAN's search", "program": "our DFT code", "values": {"magnetic order": "ferromagnetic"}, "volume_above_measured_percent": -4.9, "vCPU_hours": 14, "longest_run": "Our DFT code, HSE06+D3 relaxation (4 atoms, 500 k-points, spin-polarised, 3 steps): 26 min on 16 vCPUs (Intel Xeon)"}, {"method": "HSE06, among a few collinear orders from r²SCAN's search", "program": "our DFT code", "values": {"magnetic order": "ferromagnetic"}, "volume_above_measured_percent": 1.1, "vCPU_hours": 9.5, "longest_run": "Our DFT code, HSE06 relaxation (4 atoms, 500 k-points, spin-polarised, 4 steps): 16 min on 16 vCPUs (Intel Xeon)"}, {"method": "HSEsol, among a few collinear orders from r²SCAN's search", "program": "our DFT code", "values": {"magnetic order": "ferromagnetic"}, "volume_above_measured_percent": -3.3, "vCPU_hours": 19, "longest_run": "Our DFT code, HSEsol relaxation (4 atoms, 500 k-points, spin-polarised, 3 steps): 26 min on 16 vCPUs (Intel Xeon)"}, {"method": "PBE0, among a few collinear orders from r²SCAN's search", "program": "our DFT code", "values": {"magnetic order": "ferromagnetic"}, "volume_above_measured_percent": 1.1, "vCPU_hours": 12, "longest_run": "Our DFT code, PBE0 relaxation (2 atoms, 10×10×10 k-mesh, spin-polarised, 4 steps): 19 min on 16 vCPUs (Intel Xeon)"}, {"method": "r²SCAN0, among a few collinear orders from r²SCAN's search", "program": "our DFT code", "qualified_as": {"magnetic order": "undecided"}, "values": {"magnetic order": "antiferromagnetic"}, "volume_above_measured_percent": 1.2, "vCPU_hours": 11, "longest_run": "Our DFT code, r²SCAN0 single point (4 atoms, 500 k-points, spin-polarised): 15 min on 16 vCPUs (Intel Xeon)"}, {"method": "r²SCANh, among a few collinear orders from r²SCAN's search", "program": "our DFT code", "values": {"magnetic order": "ferromagnetic"}, "volume_above_measured_percent": -0.7, "vCPU_hours": 8.0, "longest_run": "Our DFT code, r²SCANh relaxation (4 atoms, 500 k-points, spin-polarised, 4 steps): 9.4 min on 16 vCPUs (Intel Xeon)"}]}, "without_a_value": [{"methods": ["SCAN in VASP"], "why": "Our set-up doesn't run it."}, {"methods": ["revTPSS in VASP"], "why": "Our set-up doesn't run it."}, {"methods": ["MS2 in VASP"], "why": "Our set-up doesn't run it."}, {"methods": ["r²SCAN-L in VASP"], "why": "Our set-up doesn't run it."}, {"methods": ["OFR2 in VASP"], "why": "Our set-up doesn't run it."}]}